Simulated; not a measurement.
{"formula": "Pb2NbO2(SeO3)2Cl", "space_group": "P2_1", "property": "cell", "units": {"volume": "Å³ per atom", "a": "Å", "b": "Å", "c": "Å", "β": "degrees"}, "notes": ["The measured volume is a single paper's, mostly at room temperature, and other papers' can differ from it by 1 or 2%.", "A calculated cell leaves out zero-point and thermal expansion, unless its method names them.", "The starting structure is a measured one from the Crystallography Open Database, with 28 atoms in the primitive cell.", "The measured cell has been carried to the calculated one's setting, which needn't be its paper's.", "A method without structure_from relaxed the crystal itself. Its time sums all of its runs on this crystal, with any search of magnetic orders. A method with structure_from starts from that ground state, whose runs its time leaves out, and so does one with relaxed_again_from, which then relaxes the crystal by its own method. Runs on elements and free atoms, which many crystals share, are mostly left out too. Machines differ, so like runs' times can differ severalfold. K-points are counted before symmetry."], "measured": [{"quantity": "volume", "value": 16.4, "conditions": "at an unlisted temperature", "source": "Cao et al., Chemical Communications, 2013; COD 7109946"}, {"quantity": "a", "value": 8.511, "conditions": "at an unlisted temperature", "source": "Cao et al., Chemical Communications, 2013; COD 7109946"}, {"quantity": "b", "value": 5.415, "conditions": "at an unlisted temperature", "source": "Cao et al., Chemical Communications, 2013; COD 7109946"}, {"quantity": "c", "value": 10.73, "conditions": "at an unlisted temperature", "source": "Cao et al., Chemical Communications, 2013; COD 7109946"}, {"quantity": "β", "value": 111.75, "conditions": "at an unlisted temperature", "source": "Cao et al., Chemical Communications, 2013; COD 7109946"}], "calculated": {"the local density approximation": [{"method": "LDA", "program": "our DFT code", "values": {"volume": 15.54, "a": 8.31, "b": 5.345, "c": 10.514, "β": 111.27}, "minus_measured": {"volume": -0.86, "a": -0.201, "b": -0.07, "c": -0.216, "β": -0.48}, "volume_above_measured_percent": -5.3, "vCPU_hours": 0.74, "longest_run": "Our DFT code, LDA relaxation (28 atoms, 24 k-points, 9 steps): 54 s on 16 vCPUs (AMD EPYC)"}], "GGAs": [{"method": "AM05", "program": "VASP 6.6.1", "values": {"volume": 17.11, "a": 8.808, "b": 5.439, "c": 10.842, "β": 112.73}, "minus_measured": {"volume": 0.71, "a": 0.297, "b": 0.024, "c": 0.112, "β": 0.98}, "volume_above_measured_percent": 4.3}, {"method": "BLYP", "program": "our DFT code", "values": {"volume": 18.88, "a": 9.258, "b": 5.575, "c": 11.176, "β": 113.61}, "minus_measured": {"volume": 2.48, "a": 0.747, "b": 0.16, "c": 0.446, "β": 1.86}, "volume_above_measured_percent": 15.1, "vCPU_hours": 0.94, "longest_run": "Our DFT code, BLYP relaxation (28 atoms, 24 k-points, 11 steps): 75 s on 16 vCPUs (Intel Xeon)"}, {"method": "PBE", "program": "VASP 6.6.1", "values": {"volume": 17.74, "a": 8.931, "b": 5.497, "c": 10.98, "β": 112.86}, "minus_measured": {"volume": 1.34, "a": 0.42, "b": 0.082, "c": 0.25, "β": 1.11}, "volume_above_measured_percent": 8.1}, {"method": "PBE", "program": "our DFT code", "values": {"volume": 17.74, "a": 8.933, "b": 5.496, "c": 10.98, "β": 112.89}, "minus_measured": {"volume": 1.34, "a": 0.422, "b": 0.081, "c": 0.25, "β": 1.14}, "volume_above_measured_percent": 8.1, "vCPU_hours": 0.43, "longest_run": "Our DFT code, PBE single point (28 atoms, 24 k-points, spin-polarised): 27 s on 4 vCPUs (AMD EPYC)"}, {"method": "PBEsol", "program": "our DFT code", "values": {"volume": 16.45, "a": 8.572, "b": 5.405, "c": 10.717, "β": 111.95}, "minus_measured": {"volume": 0.05, "a": 0.061, "b": -0.01, "c": -0.013, "β": 0.2}, "volume_above_measured_percent": 0.3, "vCPU_hours": 0.45, "longest_run": "Our DFT code, PBEsol single point with band energies (28 atoms, 24 k-points, bands at 58 k-points): 39 s on 16 vCPUs (Intel Xeon)"}, {"method": "PBEsol", "program": "VASP 6.6.1", "values": {"volume": 16.45, "a": 8.57, "b": 5.407, "c": 10.715, "β": 111.9}, "minus_measured": {"volume": 0.05, "a": 0.059, "b": -0.008, "c": -0.015, "β": 0.15}, "volume_above_measured_percent": 0.3}, {"method": "revPBE", "program": "our DFT code", "caution": "Some of these results are doubtful; see the notes after them.", "values": {"volume": 19.06, "a": 9.337, "b": 5.575, "c": 11.199, "β": 113.72}, "minus_measured": {"volume": 2.66, "a": 0.826, "b": 0.16, "c": 0.469, "β": 1.97}, "volume_above_measured_percent": 16.2, "vCPU_hours": 0.7, "longest_run": "Our DFT code, revPBE relaxation (28 atoms, 24 k-points, 12 steps): 42 s on 16 vCPUs (AMD EPYC)", "notes_on_the_results": {"notes": ["Its relaxation moved far from the starting structure, so its bonding may differ from the real crystal's."]}}, {"method": "RPBE", "program": "our DFT code", "caution": "Some of these results are doubtful; see the notes after them.", "values": {"volume": 19.49, "a": 9.449, "b": 5.599, "c": 11.268, "β": 113.73}, "minus_measured": {"volume": 3.09, "a": 0.938, "b": 0.184, "c": 0.538, "β": 1.98}, "volume_above_measured_percent": 18.8, "vCPU_hours": 0.79, "longest_run": "Our DFT code, RPBE relaxation (28 atoms, 80 k-points, 2 steps): 42 s on 16 vCPUs (Intel Xeon)", "notes_on_the_results": {"notes": ["Its relaxation moved far from the starting structure, so its bonding may differ from the real crystal's."]}}], "GGAs with dispersion forces": [{"method": "BEEF-vdW", "program": "VASP 6.6.1", "values": {"volume": 17.91, "a": 8.905, "b": 5.524, "c": 11.048, "β": 112.69}, "minus_measured": {"volume": 1.51, "a": 0.394, "b": 0.109, "c": 0.318, "β": 0.94}, "volume_above_measured_percent": 9.2}, {"method": "optB86b-vdW", "program": "VASP 6.6.1", "values": {"volume": 16.47, "a": 8.486, "b": 5.436, "c": 10.733, "β": 111.37}, "minus_measured": {"volume": 0.07, "a": -0.025, "b": 0.021, "c": 0.003, "β": -0.38}, "volume_above_measured_percent": 0.4}, {"method": "optB88-vdW", "program": "VASP 6.6.1", "values": {"volume": 16.65, "a": 8.526, "b": 5.456, "c": 10.768, "β": 111.42}, "minus_measured": {"volume": 0.25, "a": 0.015, "b": 0.041, "c": 0.038, "β": -0.33}, "volume_above_measured_percent": 1.5}, {"method": "PBE+D3", "program": "our DFT code", "caution": "Some of these results are doubtful; see the notes after them.", "values": {"volume": 16.81, "a": 8.612, "b": 5.449, "c": 10.783, "β": 111.56}, "minus_measured": {"volume": 0.41, "a": 0.101, "b": 0.034, "c": 0.053, "β": -0.19}, "volume_above_measured_percent": 2.5, "vCPU_hours": 0.5, "longest_run": "Our DFT code, PBE+D3 relaxation (28 atoms, 24 k-points, 6 steps): 33 s on 16 vCPUs (Intel Xeon)", "notes_on_the_results": {"notes": ["D3's coefficients change steeply with this crystal's size, which may have given it a false cell, energy, modulus or magnetic order."]}}, {"method": "rev-vdW-DF2", "program": "VASP 6.6.1", "values": {"volume": 16.57, "a": 8.522, "b": 5.442, "c": 10.752, "β": 111.49}, "minus_measured": {"volume": 0.17, "a": 0.011, "b": 0.027, "c": 0.022, "β": -0.26}, "volume_above_measured_percent": 1.0}, {"method": "revPBE+D3", "program": "our DFT code", "caution": "Some of these results are doubtful; see the notes after them.", "values": {"volume": 17.06, "a": 8.538, "b": 5.481, "c": 10.914, "β": 110.76}, "minus_measured": {"volume": 0.66, "a": 0.027, "b": 0.066, "c": 0.184, "β": -0.99}, "volume_above_measured_percent": 4.0, "vCPU_hours": 0.6, "longest_run": "Our DFT code, revPBE+D3 single point with band energies (28 atoms, 24 k-points, bands at 58 k-points): 51 s on 16 vCPUs (Intel Xeon)", "notes_on_the_results": {"notes": ["D3's coefficients change steeply with this crystal's size, which may have given it a false cell, energy, modulus or magnetic order."]}}, {"method": "rVV10", "program": "VASP 6.6.1", "values": {"volume": 16.83, "a": 8.534, "b": 5.486, "c": 10.797, "β": 111.26}, "minus_measured": {"volume": 0.43, "a": 0.023, "b": 0.071, "c": 0.067, "β": -0.49}, "volume_above_measured_percent": 2.6}, {"method": "vdW-DF-cx", "program": "VASP 6.6.1", "values": {"volume": 16.31, "a": 8.454, "b": 5.419, "c": 10.7, "β": 111.33}, "minus_measured": {"volume": -0.09, "a": -0.057, "b": 0.004, "c": -0.03, "β": -0.42}, "volume_above_measured_percent": -0.6}, {"method": "vdW-DF2", "program": "VASP 6.6.1", "values": {"volume": 17.94, "a": 8.814, "b": 5.569, "c": 11.035, "β": 111.93}, "minus_measured": {"volume": 1.54, "a": 0.303, "b": 0.154, "c": 0.305, "β": 0.18}, "volume_above_measured_percent": 9.4}, {"method": "vdW-DF3-opt2", "program": "VASP 6.6.1", "values": {"volume": 16.42, "a": 8.479, "b": 5.432, "c": 10.717, "β": 111.38}, "minus_measured": {"volume": 0.02, "a": -0.032, "b": 0.017, "c": -0.013, "β": -0.37}, "volume_above_measured_percent": 0.1}], "meta-GGAs": [{"method": "LAK", "program": "VASP 6.6.1", "values": {"volume": 17.17, "a": 8.705, "b": 5.476, "c": 10.893, "β": 112.2}, "minus_measured": {"volume": 0.77, "a": 0.194, "b": 0.061, "c": 0.163, "β": 0.45}, "volume_above_measured_percent": 4.7}, {"method": "MS2", "program": "VASP 6.6.1", "values": {"volume": 16.69, "a": 8.661, "b": 5.415, "c": 10.785, "β": 112.45}, "minus_measured": {"volume": 0.29, "a": 0.15, "b": 0.0, "c": 0.055, "β": 0.7}, "volume_above_measured_percent": 1.8}, {"method": "revTPSS", "program": "VASP 6.6.1", "values": {"volume": 16.92, "a": 8.674, "b": 5.444, "c": 10.831, "β": 112.17}, "minus_measured": {"volume": 0.52, "a": 0.163, "b": 0.029, "c": 0.101, "β": 0.42}, "volume_above_measured_percent": 3.1}, {"method": "r²SCAN", "program": "our DFT code", "values": {"volume": 16.77, "a": 8.656, "b": 5.429, "c": 10.803, "β": 112.31}, "minus_measured": {"volume": 0.37, "a": 0.145, "b": 0.014, "c": 0.073, "β": 0.56}, "volume_above_measured_percent": 2.2, "vCPU_hours": 0.8, "longest_run": "Our DFT code, r²SCAN single point with band energies (28 atoms, 24 k-points, bands at 58 k-points): 42 s on 16 vCPUs (AMD EPYC)"}, {"method": "r²SCAN", "program": "VASP 6.6.1", "values": {"volume": 16.77, "a": 8.652, "b": 5.428, "c": 10.801, "β": 112.27}, "minus_measured": {"volume": 0.37, "a": 0.141, "b": 0.013, "c": 0.071, "β": 0.52}, "volume_above_measured_percent": 2.2}, {"method": "r²SCAN+D3", "program": "our DFT code", "values": {"volume": 16.37, "a": 8.505, "b": 5.408, "c": 10.73, "β": 111.78}, "minus_measured": {"volume": -0.03, "a": -0.006, "b": -0.007, "c": 0.0, "β": 0.03}, "volume_above_measured_percent": -0.2, "vCPU_hours": 0.72, "longest_run": "Our DFT code, r²SCAN+D3 single point (28 atoms, 24 k-points, spin-polarised): 39 s on 16 vCPUs (Intel Xeon)"}, {"method": "r²SCAN+D4", "program": "our DFT code", "values": {"volume": 16.46, "a": 8.516, "b": 5.417, "c": 10.751, "β": 111.71}, "minus_measured": {"volume": 0.06, "a": 0.005, "b": 0.002, "c": 0.021, "β": -0.04}, "volume_above_measured_percent": 0.3, "vCPU_hours": 0.88, "longest_run": "Our DFT code, r²SCAN+D4 relaxation (28 atoms, 24 k-points, 8 steps): 73 s on 16 vCPUs (AMD EPYC)"}, {"method": "r²SCAN+rVV10", "program": "our DFT code", "values": {"volume": 16.23, "a": 8.462, "b": 5.401, "c": 10.696, "β": 111.62}, "minus_measured": {"volume": -0.17, "a": -0.049, "b": -0.014, "c": -0.034, "β": -0.13}, "volume_above_measured_percent": -1.1, "vCPU_hours": 0.64, "longest_run": "Our DFT code, r²SCAN+rVV10 single point (28 atoms, 24 k-points, spin-polarised): 50 s on 16 vCPUs (AMD EPYC)"}, {"method": "SCAN", "program": "VASP 6.6.1", "values": {"volume": 16.58, "a": 8.582, "b": 5.42, "c": 10.767, "β": 112.05}, "minus_measured": {"volume": 0.18, "a": 0.071, "b": 0.005, "c": 0.037, "β": 0.3}, "volume_above_measured_percent": 1.1}], "hybrid functionals": [{"method": "B3LYP", "program": "our DFT code", "caution": "Some of these results are doubtful; see the notes after them.", "values": {"volume": 18.14, "a": 9.114, "b": 5.514, "c": 11.018, "β": 113.46}, "minus_measured": {"volume": 1.74, "a": 0.603, "b": 0.099, "c": 0.288, "β": 1.71}, "volume_above_measured_percent": 10.6, "vCPU_hours": 2.4, "longest_run": "Our DFT code, B3LYP relaxation (28 atoms, 12 k-points, 10 steps): 2.9 min on 16 vCPUs (Intel Xeon)", "notes_on_the_results": {"notes": ["Its relaxation moved far from the starting structure, so its bonding may differ from the real crystal's."]}}, {"method": "HSE06", "program": "our DFT code", "values": {"volume": 17.28, "a": 8.875, "b": 5.448, "c": 10.87, "β": 113.01}, "minus_measured": {"volume": 0.88, "a": 0.364, "b": 0.033, "c": 0.14, "β": 1.26}, "volume_above_measured_percent": 5.3, "vCPU_hours": 2.3, "longest_run": "Our DFT code, HSE06 relaxation (28 atoms, 12 k-points, 11 steps): 3.1 min on 16 vCPUs (Intel Xeon)"}, {"method": "HSE06", "program": "VASP 6.6.1", "values": {"volume": 17.27, "a": 8.871, "b": 5.447, "c": 10.885, "β": 113.14}, "minus_measured": {"volume": 0.87, "a": 0.36, "b": 0.032, "c": 0.155, "β": 1.39}, "volume_above_measured_percent": 5.3}, {"method": "HSE06+D3", "program": "our DFT code", "values": {"volume": 16.11, "a": 8.44, "b": 5.384, "c": 10.677, "β": 111.57}, "minus_measured": {"volume": -0.29, "a": -0.071, "b": -0.031, "c": -0.053, "β": -0.18}, "volume_above_measured_percent": -1.8, "vCPU_hours": 1.9, "longest_run": "Our DFT code, HSE06+D3 relaxation (28 atoms, 12 k-points, 8 steps): 2.6 min on 16 vCPUs (Intel Xeon)"}, {"method": "HSEsol", "program": "our DFT code", "values": {"volume": 16.33, "a": 8.599, "b": 5.376, "c": 10.692, "β": 112.37}, "minus_measured": {"volume": -0.07, "a": 0.088, "b": -0.039, "c": -0.038, "β": 0.62}, "volume_above_measured_percent": -0.5, "vCPU_hours": 6.1, "longest_run": "Our DFT code, HSEsol relaxation (28 atoms, 12 k-points, 8 steps): 16 min on 16 vCPUs (Intel Xeon)"}, {"method": "PBE0", "program": "our DFT code", "values": {"volume": 17.22, "a": 8.856, "b": 5.444, "c": 10.862, "β": 112.97}, "minus_measured": {"volume": 0.82, "a": 0.345, "b": 0.029, "c": 0.132, "β": 1.22}, "volume_above_measured_percent": 5.0, "vCPU_hours": 2.2, "longest_run": "Our DFT code, PBE0 relaxation (28 atoms, 12 k-points, 9 steps): 3.4 min on 16 vCPUs (Intel Xeon)"}, {"method": "r²SCAN0", "program": "our DFT code", "values": {"volume": 16.62, "a": 8.665, "b": 5.403, "c": 10.762, "β": 112.56}, "minus_measured": {"volume": 0.22, "a": 0.154, "b": -0.012, "c": 0.032, "β": 0.81}, "volume_above_measured_percent": 1.3, "vCPU_hours": 2.3, "longest_run": "Our DFT code, r²SCAN0 relaxation (28 atoms, 12 k-points, 10 steps): 1.8 min on 16 vCPUs (AMD EPYC)"}, {"method": "r²SCANh", "program": "our DFT code", "values": {"volume": 16.71, "a": 8.659, "b": 5.418, "c": 10.787, "β": 112.42}, "minus_measured": {"volume": 0.31, "a": 0.148, "b": 0.003, "c": 0.057, "β": 0.67}, "volume_above_measured_percent": 1.8, "vCPU_hours": 2.2, "longest_run": "Our DFT code, r²SCANh relaxation (28 atoms, 12 k-points, 9 steps): 2.4 min on 16 vCPUs (AMD EPYC)"}]}, "without_a_value": [{"methods": ["r²SCAN in ABINIT"]}, {"methods": ["r²SCAN-L in VASP"], "why": "Our set-up doesn't run it."}, {"methods": ["OFR2 in VASP"], "why": "Our set-up doesn't run it."}]}